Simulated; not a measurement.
{"formula": "TlGaTe2", "space_group": "I4/mcm", "property": "cell", "units": {"volume": "Å³ per atom", "a": "Å", "c": "Å"}, "notes": ["The measured volume is a single paper's, mostly at room temperature, and other papers' can differ from it by 1 or 2%.", "A calculated cell leaves out zero-point and thermal expansion, unless its method names them.", "The starting structure is a measured one from the Crystallography Open Database, with 8 atoms in the primitive cell.", "A method without structure_from relaxed the crystal itself. Its time sums all of its runs on this crystal, with any search of magnetic orders. A method with structure_from starts from that ground state, whose runs its time leaves out, and so does one with relaxed_again_from, which then relaxes the crystal by its own method. Runs on elements and free atoms, which many crystals share, are mostly left out too. Machines differ, so like runs' times can differ severalfold. K-points are counted before symmetry."], "measured": [{"quantity": "volume", "value": 30.48, "conditions": "at an unlisted temperature", "source": "Müller et al., Zeitschrift für anorganische und allgemeine Chemie 398, 207, 1973; COD 1527851"}, {"quantity": "a", "value": 8.429, "conditions": "at an unlisted temperature", "source": "Müller et al., Zeitschrift für anorganische und allgemeine Chemie 398, 207, 1973; COD 1527851"}, {"quantity": "c", "value": 6.865, "conditions": "at an unlisted temperature", "source": "Müller et al., Zeitschrift für anorganische und allgemeine Chemie 398, 207, 1973; COD 1527851"}], "calculated": {"the local density approximation": [{"method": "LDA", "program": "our DFT code", "values": {"volume": 28.35, "a": 8.237, "c": 6.685}, "minus_measured": {"volume": -2.13, "a": -0.192, "c": -0.18}, "volume_above_measured_percent": -7.0, "vCPU_hours": 0.15, "longest_run": "Our DFT code, LDA single point with band energies (8 atoms, 96 k-points, bands at 310 k-points): 23 s on 16 vCPUs (Intel Xeon)"}], "GGAs": [{"method": "AM05", "program": "VASP 6.6.1", "values": {"volume": 30.27, "a": 8.438, "c": 6.804}, "minus_measured": {"volume": -0.21, "a": 0.009, "c": -0.061}, "volume_above_measured_percent": -0.7}, {"method": "BLYP", "program": "our DFT code", "values": {"volume": 36.77, "a": 9.072, "c": 7.148}, "minus_measured": {"volume": 6.29, "a": 0.643, "c": 0.283}, "volume_above_measured_percent": 20.6, "vCPU_hours": 0.043, "longest_run": "Our DFT code, BLYP relaxation (8 atoms, 96 k-points, 7 steps): 11 s on 4 vCPUs (AMD EPYC)"}, {"method": "PBE", "program": "our DFT code", "values": {"volume": 32.38, "a": 8.647, "c": 6.929}, "minus_measured": {"volume": 1.9, "a": 0.218, "c": 0.064}, "volume_above_measured_percent": 6.2, "vCPU_hours": 0.042, "longest_run": "Our DFT code, PBE relaxation (8 atoms, 192 k-points, 4 steps): 9 s on 4 vCPUs (AMD EPYC)"}, {"method": "PBEsol", "program": "our DFT code", "values": {"volume": 29.49, "a": 8.35, "c": 6.766}, "minus_measured": {"volume": -0.99, "a": -0.079, "c": -0.099}, "volume_above_measured_percent": -3.3, "vCPU_hours": 0.061, "longest_run": "Our DFT code, PBEsol relaxation (8 atoms, 96 k-points, 7 steps): 8 s on 4 vCPUs (AMD EPYC)"}, {"method": "revPBE", "program": "our DFT code", "values": {"volume": 34.28, "a": 8.838, "c": 7.022}, "minus_measured": {"volume": 3.8, "a": 0.409, "c": 0.157}, "volume_above_measured_percent": 12.5, "vCPU_hours": 0.048, "longest_run": "Our DFT code, revPBE relaxation (8 atoms, 192 k-points, 4 steps): 11 s on 4 vCPUs (AMD EPYC)"}, {"method": "RPBE", "program": "our DFT code", "values": {"volume": 35.14, "a": 8.923, "c": 7.062}, "minus_measured": {"volume": 4.66, "a": 0.494, "c": 0.197}, "volume_above_measured_percent": 15.3, "vCPU_hours": 0.043, "longest_run": "Our DFT code, RPBE relaxation (8 atoms, 96 k-points, 6 steps): 10 s on 4 vCPUs (AMD EPYC)"}], "GGAs with dispersion forces": [{"method": "BEEF-vdW", "program": "VASP 6.6.1", "values": {"volume": 33.66, "a": 8.753, "c": 7.03}, "minus_measured": {"volume": 3.18, "a": 0.324, "c": 0.165}, "volume_above_measured_percent": 10.4}, {"method": "optB86b-vdW", "program": "VASP 6.6.1", "values": {"volume": 30.65, "a": 8.445, "c": 6.876}, "minus_measured": {"volume": 0.17, "a": 0.016, "c": 0.011}, "volume_above_measured_percent": 0.5}, {"method": "optB88-vdW", "program": "VASP 6.6.1", "values": {"volume": 31.69, "a": 8.548, "c": 6.939}, "minus_measured": {"volume": 1.21, "a": 0.119, "c": 0.074}, "volume_above_measured_percent": 4.0}, {"method": "PBE+D3", "program": "our DFT code", "values": {"volume": 29.96, "a": 8.387, "c": 6.815}, "minus_measured": {"volume": -0.52, "a": -0.042, "c": -0.05}, "volume_above_measured_percent": -1.7, "vCPU_hours": 0.062, "longest_run": "Our DFT code, PBE+D3 relaxation (8 atoms, 96 k-points, 6 steps): 8 s on 4 vCPUs (AMD EPYC)"}, {"method": "rev-vdW-DF2", "program": "VASP 6.6.1", "values": {"volume": 30.88, "a": 8.469, "c": 6.889}, "minus_measured": {"volume": 0.4, "a": 0.04, "c": 0.024}, "volume_above_measured_percent": 1.3}, {"method": "revPBE+D3", "program": "our DFT code", "values": {"volume": 29.37, "a": 8.319, "c": 6.789}, "minus_measured": {"volume": -1.11, "a": -0.11, "c": -0.076}, "volume_above_measured_percent": -3.7, "vCPU_hours": 0.063, "longest_run": "Our DFT code, revPBE+D3 relaxation (8 atoms, 96 k-points, 7 steps): 10 s on 4 vCPUs (AMD EPYC)"}, {"method": "rVV10", "program": "VASP 6.6.1", "values": {"volume": 32.3, "a": 8.606, "c": 6.977}, "minus_measured": {"volume": 1.82, "a": 0.177, "c": 0.112}, "volume_above_measured_percent": 6.0}, {"method": "vdW-DF-cx", "program": "VASP 6.6.1", "values": {"volume": 29.78, "a": 8.355, "c": 6.825}, "minus_measured": {"volume": -0.7, "a": -0.074, "c": -0.04}, "volume_above_measured_percent": -2.3}, {"method": "vdW-DF2", "program": "VASP 6.6.1", "values": {"volume": 36.35, "a": 8.974, "c": 7.221}, "minus_measured": {"volume": 5.87, "a": 0.545, "c": 0.356}, "volume_above_measured_percent": 19.2}, {"method": "vdW-DF3-opt2", "program": "VASP 6.6.1", "values": {"volume": 30.58, "a": 8.438, "c": 6.872}, "minus_measured": {"volume": 0.1, "a": 0.009, "c": 0.007}, "volume_above_measured_percent": 0.3}], "meta-GGAs": [{"method": "LAK", "program": "VASP 6.6.1", "values": {"volume": 35.02, "a": 8.897, "c": 7.078}, "minus_measured": {"volume": 4.54, "a": 0.468, "c": 0.213}, "volume_above_measured_percent": 14.9}, {"method": "MS2", "program": "VASP 6.6.1", "values": {"volume": 30.07, "a": 8.406, "c": 6.808}, "minus_measured": {"volume": -0.41, "a": -0.023, "c": -0.057}, "volume_above_measured_percent": -1.4}, {"method": "OFR2", "program": "VASP 6.6.1", "values": {"volume": 30.19, "a": 8.42, "c": 6.813}, "minus_measured": {"volume": -0.29, "a": -0.009, "c": -0.052}, "volume_above_measured_percent": -1.0}, {"method": "revTPSS", "program": "VASP 6.6.1", "values": {"volume": 30.17, "a": 8.41, "c": 6.825}, "minus_measured": {"volume": -0.31, "a": -0.019, "c": -0.04}, "volume_above_measured_percent": -1.0}, {"method": "r²SCAN", "program": "our DFT code", "values": {"volume": 31.76, "a": 8.591, "c": 6.885}, "minus_measured": {"volume": 1.28, "a": 0.162, "c": 0.02}, "volume_above_measured_percent": 4.2, "vCPU_hours": 0.1, "longest_run": "Our DFT code, r²SCAN relaxation (8 atoms, 192 k-points, 4 steps): 43 s on 4 vCPUs (AMD EPYC 7R43)"}, {"method": "r²SCAN", "program": "VASP 6.6.1", "values": {"volume": 31.78, "a": 8.592, "c": 6.888}, "minus_measured": {"volume": 1.3, "a": 0.163, "c": 0.023}, "volume_above_measured_percent": 4.3}, {"method": "r²SCAN+D3", "program": "our DFT code", "values": {"volume": 30.75, "a": 8.482, "c": 6.838}, "minus_measured": {"volume": 0.27, "a": 0.053, "c": -0.027}, "volume_above_measured_percent": 0.9, "vCPU_hours": 0.071, "longest_run": "Our DFT code, r²SCAN+D3 relaxation (8 atoms, 96 k-points, 6 steps): 11 s on 4 vCPUs (AMD EPYC)"}, {"method": "r²SCAN+D4", "program": "our DFT code", "values": {"volume": 31.0, "a": 8.509, "c": 6.85}, "minus_measured": {"volume": 0.52, "a": 0.08, "c": -0.015}, "volume_above_measured_percent": 1.7, "vCPU_hours": 0.061, "longest_run": "Our DFT code, r²SCAN+D4 relaxation (8 atoms, 96 k-points, 6 steps): 11 s on 4 vCPUs (AMD EPYC)"}, {"method": "r²SCAN+rVV10", "program": "our DFT code", "values": {"volume": 30.62, "a": 8.465, "c": 6.837}, "minus_measured": {"volume": 0.14, "a": 0.036, "c": -0.028}, "volume_above_measured_percent": 0.4, "vCPU_hours": 0.079, "longest_run": "Our DFT code, r²SCAN+rVV10 relaxation (8 atoms, 96 k-points, 6 steps): 11 s on 4 vCPUs (AMD EPYC)"}, {"method": "SCAN", "program": "VASP 6.6.1", "values": {"volume": 31.29, "a": 8.536, "c": 6.871}, "minus_measured": {"volume": 0.81, "a": 0.107, "c": 0.006}, "volume_above_measured_percent": 2.6}], "hybrid functionals": [{"method": "B3LYP", "program": "our DFT code", "values": {"volume": 35.3, "a": 8.943, "c": 7.062}, "minus_measured": {"volume": 4.82, "a": 0.514, "c": 0.197}, "volume_above_measured_percent": 15.8, "vCPU_hours": 0.38, "longest_run": "Our DFT code, r²SCAN relaxation (8 atoms, 192 k-points, 4 steps): 43 s on 4 vCPUs (AMD EPYC 7R43)"}, {"method": "HSE06", "program": "our DFT code", "values": {"volume": 31.75, "a": 8.589, "c": 6.885}, "minus_measured": {"volume": 1.27, "a": 0.16, "c": 0.02}, "volume_above_measured_percent": 4.1, "vCPU_hours": 0.59, "longest_run": "Our DFT code, r²SCAN relaxation (8 atoms, 192 k-points, 4 steps): 43 s on 4 vCPUs (AMD EPYC 7R43)"}, {"method": "HSE06+D3", "program": "our DFT code", "values": {"volume": 28.78, "a": 8.269, "c": 6.736}, "minus_measured": {"volume": -1.7, "a": -0.16, "c": -0.129}, "volume_above_measured_percent": -5.6, "vCPU_hours": 0.46, "longest_run": "Our DFT code, HSE06 single point with band energies (8 atoms, 4×4×4 k-mesh, bands at 4 k-points): 54 s on 16 vCPUs (AMD EPYC)"}, {"method": "HSEsol", "program": "our DFT code", "values": {"volume": 29.85, "a": 8.395, "c": 6.776}, "minus_measured": {"volume": -0.63, "a": -0.034, "c": -0.089}, "volume_above_measured_percent": -2.1, "vCPU_hours": 1.1, "longest_run": "Our DFT code, HSEsol relaxation (8 atoms, 45 k-points, 7 steps): 2.6 min on 16 vCPUs (AMD EPYC)"}, {"method": "PBE0", "program": "our DFT code", "values": {"volume": 31.71, "a": 8.582, "c": 6.888}, "minus_measured": {"volume": 1.23, "a": 0.153, "c": 0.023}, "volume_above_measured_percent": 4.0, "vCPU_hours": 0.64, "longest_run": "Our DFT code, PBE0 relaxation (8 atoms, 45 k-points, 4 steps): 85 s on 16 vCPUs (Intel Xeon)"}, {"method": "r²SCAN0", "program": "our DFT code", "values": {"volume": 31.54, "a": 8.571, "c": 6.87}, "minus_measured": {"volume": 1.06, "a": 0.142, "c": 0.005}, "volume_above_measured_percent": 3.5, "vCPU_hours": 0.77, "longest_run": "Our DFT code, r²SCAN0 relaxation (8 atoms, 45 k-points, 5 steps): 1.8 min on 16 vCPUs (Intel Xeon)"}, {"method": "r²SCANh", "program": "our DFT code", "values": {"volume": 31.7, "a": 8.591, "c": 6.873}, "minus_measured": {"volume": 1.22, "a": 0.162, "c": 0.008}, "volume_above_measured_percent": 4.0, "vCPU_hours": 0.66, "longest_run": "Our DFT code, r²SCANh single point with band energies (8 atoms, 4×4×4 k-mesh, bands at 6 k-points): 85 s on 16 vCPUs (Intel Xeon)"}]}}